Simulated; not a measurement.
{"formula": "MnO", "space_group": "Fm-3m", "property": "heat capacity and entropy", "units": {"heat capacity": "J/(K·mol of atoms)", "standard entropy": "J/(K·mol of atoms)"}, "notes": ["A measured heat capacity is at constant pressure, and so tends to lie above one at constant volume. It also includes any share of the spins and of the conduction electrons.", "A measured entropy includes any share of the spins and of the conduction electrons, and what expansion adds, which a value at a fixed volume leaves out.", "The starting structure is a measured one from the Crystallography Open Database, with 2 atoms in the primitive cell.", "The ground states with a U are in r²SCAN+U (U = 1.7 eV on Mn).", "Each ground state has the lowest of a few collinear magnetic orders, which needn't be the real crystal's.", "A method without structure_from relaxed the crystal itself. Its time sums all of its runs on this crystal, with any search of magnetic orders. A method with structure_from starts from that ground state, whose runs its time leaves out, and so does one with relaxed_again_from, which then relaxes the crystal by its own method. Runs on elements and free atoms, which many crystals share, are mostly left out too. Machines differ, so like runs' times can differ severalfold. K-points are counted before symmetry."], "measured": [{"quantity": "heat capacity", "value": 22.09, "conditions": "at 300 K", "source": "quoted by Nath et al., arXiv:1603.06924, 2016"}, {"quantity": "standard entropy", "value": 29.51, "conditions": "at 298 K", "source": "quoted by Jacob et al., High Temperature Materials and Processes, 2011"}], "calculated": {"learned potentials": [{"method": "PET-OMat, quasi-harmonic to first order, at constant pressure, on a structure that the potential relaxed and DFT didn't, at 300 K", "program": "the learned potential PET-OMat", "relaxed_again_from": "r²SCAN+U", "calculation": "quasi-harmonic phonons in a learned potential", "values": {"heat capacity": 22.1}, "minus_measured": {"heat capacity": 0.0}, "vCPU_hours": 0.074, "longest_run": "The learned potential PET-OMat, relaxation, and quasi-harmonic phonons in supercells (2-atom unit cell): 47 s on 4 vCPUs (AMD EPYC)"}], "GGAs": [{"method": "PBEsol, quasi-harmonic to first order, at constant pressure, with the electrons' part, if any, at 300 K, on the crystal relaxed again in that", "program": "The DFT code; the learned potential PET-OMat", "relaxed_again_from": "r²SCAN+U", "calculation": "quasi-harmonic phonons", "magnetic_order_of_its_ground_state": "antiferromagnetic", "qualified_as": {"heat capacity": "relaxed again into space group R-3m"}, "notes": ["Learned potentials only chose its wavevectors and screened its stability."], "values": {"heat capacity": 22.8}, "minus_measured": {"heat capacity": 0.7}, "vCPU_hours": 22, "longest_run": "PBEsol single point (24 atoms, 224 k-points, spin-polarised): 3.5 min on 16 vCPUs (Intel Xeon)", "notes_on_the_results": {"notes": ["In PBEsol the crystal relaxed again into space group R-3m. So a difference from a value for the ground state's structure may be partly the structure's."]}}], "functionals with a Hubbard U": [{"method": "r²SCAN+U, quasi-harmonic to first order, at constant pressure, with the electrons' part, if any, at 300 K", "program": "The DFT code; the learned potential PET-OMat", "structure_from": "r²SCAN+U", "calculation": "quasi-harmonic phonons", "magnetic_order_of_its_ground_state": "antiferromagnetic", "notes": ["Learned potentials only chose its wavevectors and screened its stability."], "values": {"heat capacity": 21.9}, "minus_measured": {"heat capacity": -0.2}, "vCPU_hours": 5.4, "longest_run": "r²SCAN+U single point (16 atoms, 144 k-points, spin-polarised): 1.8 min on 16 vCPUs (Intel Xeon)"}]}, "without_a_value": [{"methods": ["quasi-harmonic phonons in a learned potential (potential: PET-MAD)"], "why": "Our set-up doesn't run it: PET-MAD learned from calculations without spin."}, {"methods": ["quasi-harmonic phonons in a learned potential (potential: PET-OMAD)"], "why": "Our set-up doesn't run it: PET-OMAD learned from calculations without spin."}]}